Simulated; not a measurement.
{"formula": "Mo2N", "space_group": "I4_1/amd", "property": "cell", "units": {"volume": "Å³ per atom", "a": "Å", "c": "Å"}, "notes": ["The measured volume is a single paper's, mostly at room temperature, and other papers' can differ from it by 1 or 2%.", "A calculated cell leaves out zero-point and thermal expansion, unless its method names them.", "The starting structure is a measured one from the Crystallography Open Database, with 6 atoms in the primitive cell.", "The ground states with a U are in PBE+U (U = 4.38 eV on Mo).", "Each ground state has the lowest of a few collinear magnetic orders, which needn't be the real crystal's.", "A method without structure_from relaxed the crystal itself. Its time sums all of its runs on this crystal, with any search of magnetic orders. A method with structure_from starts from that ground state, whose runs its time leaves out, and so does one with relaxed_again_from, which then relaxes the crystal by its own method. Runs on elements and free atoms, which many crystals share, are mostly left out too. Machines differ, so like runs' times can differ severalfold. K-points are counted before symmetry."], "measured": [{"quantity": "volume", "value": 11.76, "conditions": "at an unlisted temperature", "source": "Monatshefte für Chemie 101, 127, 1970; COD 1541975"}, {"quantity": "a", "value": 4.2, "conditions": "at an unlisted temperature", "source": "Monatshefte für Chemie 101, 127, 1970; COD 1541975"}, {"quantity": "c", "value": 8, "conditions": "at an unlisted temperature", "source": "Monatshefte für Chemie 101, 127, 1970; COD 1541975"}], "calculated": {"the local density approximation": [{"method": "LDA", "program": "our DFT code", "values": {"volume": 11.58, "a": 4.19, "c": 7.912}, "minus_measured": {"volume": -0.18, "a": -0.01, "c": -0.088}, "volume_above_measured_percent": -1.6, "magnetic_order": "none", "vCPU_hours": 0.042, "longest_run": "Our DFT code, LDA relaxation (6 atoms, 12×12×12 k-mesh, 7 steps): 8 s on 4 vCPUs (AMD EPYC)"}], "GGAs": [{"method": "AM05", "program": "VASP 6.6.1", "values": {"volume": 11.71, "a": 4.207, "c": 7.937}, "minus_measured": {"volume": -0.05, "a": 0.007, "c": -0.063}, "volume_above_measured_percent": -0.4, "magnetic_order": "none"}, {"method": "BLYP", "program": "our DFT code", "values": {"volume": 12.6, "a": 4.311, "c": 8.135}, "minus_measured": {"volume": 0.84, "a": 0.111, "c": 0.135}, "volume_above_measured_percent": 7.1, "magnetic_order": "none", "vCPU_hours": 0.087, "longest_run": "Our DFT code, BLYP single point (12 atoms, 216 k-points, spin-polarised, light settings): 9 s on 4 vCPUs (AMD EPYC)"}, {"method": "PBE", "program": "our DFT code", "values": {"volume": 12.11, "a": 4.252, "c": 8.037}, "minus_measured": {"volume": 0.35, "a": 0.052, "c": 0.037}, "volume_above_measured_percent": 3.0, "magnetic_order": "none", "vCPU_hours": 0.076, "longest_run": "Our DFT code, PBE single point (12 atoms, 216 k-points, spin-polarised, light settings): 8 s on 4 vCPUs (AMD EPYC)"}, {"method": "PBEsol", "program": "our DFT code", "values": {"volume": 11.77, "a": 4.213, "c": 7.956}, "minus_measured": {"volume": 0.01, "a": 0.013, "c": -0.044}, "volume_above_measured_percent": 0.1, "magnetic_order": "none", "vCPU_hours": 0.04, "longest_run": "Our DFT code, PBEsol relaxation (6 atoms, 12×12×12 k-mesh, 7 steps): 8 s on 4 vCPUs (AMD EPYC)"}, {"method": "revPBE", "program": "our DFT code", "values": {"volume": 12.22, "a": 4.266, "c": 8.061}, "minus_measured": {"volume": 0.46, "a": 0.066, "c": 0.061}, "volume_above_measured_percent": 3.9, "magnetic_order": "none", "vCPU_hours": 0.079, "longest_run": "Our DFT code, revPBE single point (12 atoms, 216 k-points, spin-polarised, light settings): 7 s on 4 vCPUs (AMD EPYC)"}, {"method": "RPBE", "program": "our DFT code", "values": {"volume": 12.27, "a": 4.271, "c": 8.071}, "minus_measured": {"volume": 0.51, "a": 0.071, "c": 0.071}, "volume_above_measured_percent": 4.3, "magnetic_order": "none", "vCPU_hours": 0.087, "longest_run": "Our DFT code, RPBE single point (12 atoms, 216 k-points, spin-polarised, light settings): 8 s on 4 vCPUs (AMD EPYC)"}], "GGAs with dispersion forces": [{"method": "BEEF-vdW", "program": "VASP 6.6.1", "values": {"volume": 12.16, "a": 4.261, "c": 8.039}, "minus_measured": {"volume": 0.4, "a": 0.061, "c": 0.039}, "volume_above_measured_percent": 3.4, "magnetic_order": "none"}, {"method": "optB86b-vdW", "program": "VASP 6.6.1", "values": {"volume": 11.95, "a": 4.242, "c": 7.973}, "minus_measured": {"volume": 0.19, "a": 0.042, "c": -0.027}, "volume_above_measured_percent": 1.7, "magnetic_order": "none"}, {"method": "optB88-vdW", "program": "VASP 6.6.1", "values": {"volume": 12.14, "a": 4.262, "c": 8.018}, "minus_measured": {"volume": 0.38, "a": 0.062, "c": 0.018}, "volume_above_measured_percent": 3.2, "magnetic_order": "none"}, {"method": "PBE+D3", "program": "our DFT code", "values": {"volume": 11.8, "a": 4.224, "c": 7.935}, "minus_measured": {"volume": 0.04, "a": 0.024, "c": -0.065}, "volume_above_measured_percent": 0.3, "magnetic_order": "none", "vCPU_hours": 0.078, "longest_run": "Our DFT code, PBE+D3 single point (12 atoms, 216 k-points, spin-polarised, light settings): 7 s on 4 vCPUs (AMD EPYC)"}, {"method": "rev-vdW-DF2", "program": "VASP 6.6.1", "values": {"volume": 11.97, "a": 4.242, "c": 7.98}, "minus_measured": {"volume": 0.21, "a": 0.042, "c": -0.02}, "volume_above_measured_percent": 1.8, "magnetic_order": "none"}, {"method": "revPBE+D3", "program": "our DFT code", "values": {"volume": 11.62, "a": 4.214, "c": 7.856}, "minus_measured": {"volume": -0.14, "a": 0.014, "c": -0.144}, "volume_above_measured_percent": -1.1, "magnetic_order": "none", "vCPU_hours": 0.036, "longest_run": "Our DFT code, revPBE+D3 single point with band energies (6 atoms, 800 k-points, bands at 301 k-points): 7 s on 4 vCPUs (AMD EPYC)"}, {"method": "rVV10", "program": "VASP 6.6.1", "values": {"volume": 12.42, "a": 4.296, "c": 8.074}, "minus_measured": {"volume": 0.66, "a": 0.096, "c": 0.074}, "volume_above_measured_percent": 5.6, "magnetic_order": "none"}, {"method": "vdW-DF-cx", "program": "VASP 6.6.1", "values": {"volume": 11.84, "a": 4.228, "c": 7.947}, "minus_measured": {"volume": 0.08, "a": 0.028, "c": -0.053}, "volume_above_measured_percent": 0.6, "magnetic_order": "none"}, {"method": "vdW-DF2", "program": "VASP 6.6.1", "values": {"volume": 12.93, "a": 4.358, "c": 8.168}, "minus_measured": {"volume": 1.17, "a": 0.158, "c": 0.168}, "volume_above_measured_percent": 9.9, "magnetic_order": "none"}, {"method": "vdW-DF3-opt2", "program": "VASP 6.6.1", "values": {"volume": 11.94, "a": 4.239, "c": 7.974}, "minus_measured": {"volume": 0.18, "a": 0.039, "c": -0.026}, "volume_above_measured_percent": 1.5, "magnetic_order": "none"}], "meta-GGAs": [{"method": "LAK", "program": "VASP 6.6.1", "values": {"volume": 12.3, "a": 4.305, "c": 7.964}, "minus_measured": {"volume": 0.54, "a": 0.105, "c": -0.036}, "volume_above_measured_percent": 4.6, "magnetic_order": "none"}, {"method": "MS2", "program": "VASP 6.6.1", "values": {"volume": 11.85, "a": 4.235, "c": 7.929}, "minus_measured": {"volume": 0.09, "a": 0.035, "c": -0.071}, "volume_above_measured_percent": 0.8, "magnetic_order": "none"}, {"method": "OFR2", "program": "VASP 6.6.1", "values": {"volume": 11.85, "a": 4.239, "c": 7.915}, "minus_measured": {"volume": 0.09, "a": 0.039, "c": -0.085}, "volume_above_measured_percent": 0.8, "magnetic_order": "none"}, {"method": "revTPSS", "program": "VASP 6.6.1", "values": {"volume": 11.89, "a": 4.232, "c": 7.965}, "minus_measured": {"volume": 0.13, "a": 0.032, "c": -0.035}, "volume_above_measured_percent": 1.1, "magnetic_order": "none"}, {"method": "r²SCAN", "program": "our DFT code", "values": {"volume": 11.96, "a": 4.256, "c": 7.922}, "minus_measured": {"volume": 0.2, "a": 0.056, "c": -0.078}, "volume_above_measured_percent": 1.7, "magnetic_order": "none", "vCPU_hours": 0.16, "longest_run": "Our DFT code, r²SCAN single point (6 atoms, 432 k-points, spin-polarised, light settings): 18 s on 4 vCPUs (AMD EPYC 7R43)"}, {"method": "r²SCAN", "program": "VASP 6.6.1", "values": {"volume": 11.95, "a": 4.258, "c": 7.913}, "minus_measured": {"volume": 0.19, "a": 0.058, "c": -0.087}, "volume_above_measured_percent": 1.6, "magnetic_order": "none"}, {"method": "r²SCAN+D3", "program": "our DFT code", "values": {"volume": 11.82, "a": 4.241, "c": 7.887}, "minus_measured": {"volume": 0.06, "a": 0.041, "c": -0.113}, "volume_above_measured_percent": 0.5, "magnetic_order": "none", "vCPU_hours": 0.12, "longest_run": "Our DFT code, r²SCAN+D3 single point (12 atoms, 216 k-points, spin-polarised, light settings): 8 s on 4 vCPUs (AMD EPYC)"}, {"method": "r²SCAN+D4", "program": "our DFT code", "values": {"volume": 11.87, "a": 4.246, "c": 7.9}, "minus_measured": {"volume": 0.11, "a": 0.046, "c": -0.1}, "volume_above_measured_percent": 0.9, "magnetic_order": "none", "vCPU_hours": 0.099, "longest_run": "Our DFT code, r²SCAN+D4 single point (12 atoms, 216 k-points, spin-polarised, light settings): 8 s on 4 vCPUs (AMD EPYC)"}, {"method": "r²SCAN+rVV10", "program": "our DFT code", "values": {"volume": 11.88, "a": 4.248, "c": 7.899}, "minus_measured": {"volume": 0.12, "a": 0.048, "c": -0.101}, "volume_above_measured_percent": 1.0, "magnetic_order": "none", "vCPU_hours": 0.12, "longest_run": "Our DFT code, r²SCAN+rVV10 single point (12 atoms, 216 k-points, spin-polarised, light settings): 9 s on 4 vCPUs (AMD EPYC)"}, {"method": "SCAN", "program": "VASP 6.6.1", "values": {"volume": 11.86, "a": 4.251, "c": 7.88}, "minus_measured": {"volume": 0.1, "a": 0.051, "c": -0.12}, "volume_above_measured_percent": 0.9, "magnetic_order": "none"}], "functionals with a Hubbard U": [{"method": "PBE+U", "program": "our DFT code", "values": {"volume": 14.35, "a": 4.654, "c": 7.951}, "minus_measured": {"volume": 2.59, "a": 0.454, "c": -0.049}, "volume_above_measured_percent": 22.0, "magnetic_order": "antiferromagnetic", "vCPU_hours": 1.3, "longest_run": "Our DFT code, PBE+U relaxation (6 atoms, 432 k-points, spin-polarised, 11 steps): 3.0 min on 4 vCPUs (AMD EPYC)"}], "hybrid functionals": [{"method": "B3LYP", "program": "our DFT code", "values": {"volume": 12.16, "a": 4.27, "c": 8.004}, "minus_measured": {"volume": 0.4, "a": 0.07, "c": 0.004}, "volume_above_measured_percent": 3.4, "magnetic_order": "none", "vCPU_hours": 1.8, "longest_run": "Our DFT code, B3LYP single point (6 atoms, 6×6×6 k-mesh, spin-polarised): 2.0 min on 16 vCPUs (AMD EPYC)"}, {"method": "HSE06", "program": "our DFT code", "values": {"volume": 11.72, "a": 4.206, "c": 7.953}, "minus_measured": {"volume": -0.04, "a": 0.006, "c": -0.047}, "volume_above_measured_percent": -0.3, "magnetic_order": "none", "vCPU_hours": 1.3, "longest_run": "Our DFT code, HSE06 relaxation (6 atoms, 6×6×6 k-mesh, 9 steps): 2.4 min on 16 vCPUs (Intel Xeon)"}, {"method": "HSE06+D3", "program": "our DFT code", "values": {"volume": 11.37, "a": 4.18, "c": 7.807}, "minus_measured": {"volume": -0.39, "a": -0.02, "c": -0.193}, "volume_above_measured_percent": -3.4, "magnetic_order": "none", "vCPU_hours": 0.93, "longest_run": "Our DFT code, HSE06+D3 single point (6 atoms, 6×6×6 k-mesh, spin-polarised): 61 s on 16 vCPUs (Intel Xeon)"}, {"method": "HSEsol", "program": "our DFT code", "values": {"volume": 11.54, "a": 4.18, "c": 7.927}, "minus_measured": {"volume": -0.22, "a": -0.02, "c": -0.073}, "volume_above_measured_percent": -1.8, "magnetic_order": "none", "vCPU_hours": 1.1, "longest_run": "Our DFT code, HSEsol relaxation (6 atoms, 6×6×6 k-mesh, 8 steps): 72 s on 16 vCPUs (AMD EPYC)"}, {"method": "PBE0", "program": "our DFT code", "values": {"volume": 11.71, "a": 4.221, "c": 7.889}, "minus_measured": {"volume": -0.05, "a": 0.021, "c": -0.111}, "volume_above_measured_percent": -0.4, "magnetic_order": "none", "vCPU_hours": 1.2, "longest_run": "Our DFT code, PBE0 relaxation (6 atoms, 6×6×6 k-mesh, 6 steps): 69 s on 16 vCPUs (AMD EPYC)"}, {"method": "r²SCAN0", "program": "our DFT code", "values": {"volume": 11.67, "a": 4.22, "c": 7.86}, "minus_measured": {"volume": -0.09, "a": 0.02, "c": -0.14}, "volume_above_measured_percent": -0.8, "magnetic_order": "none", "vCPU_hours": 1.4, "longest_run": "Our DFT code, r²SCAN0 single point (6 atoms, 6×6×6 k-mesh, spin-polarised): 76 s on 16 vCPUs (AMD EPYC)"}, {"method": "r²SCANh", "program": "our DFT code", "values": {"volume": 11.84, "a": 4.24, "c": 7.903}, "minus_measured": {"volume": 0.08, "a": 0.04, "c": -0.097}, "volume_above_measured_percent": 0.7, "magnetic_order": "none", "vCPU_hours": 1.4, "longest_run": "Our DFT code, r²SCANh single point (6 atoms, 6×6×6 k-mesh, spin-polarised): 2.4 min on 16 vCPUs (Intel Xeon)"}]}, "without_a_value": [{"methods": ["AFQMC on the volume, on r²SCAN in our DFT code"], "why": "Our set-up doesn't run it: As it's set up here, AFQMC walks closed shells at one k-point, so it takes only an insulator without moments, and this crystal isn't one."}]}